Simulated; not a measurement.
{"formula": "Rb2CO3", "space_group": "P2_1/c", "property": "cell", "units": {"volume": "Å³ per atom", "a": "Å", "b": "Å", "c": "Å", "β": "degrees"}, "notes": ["The measured volume is a single paper's, mostly at room temperature, and other papers' can differ from it by 1 or 2%.", "A calculated cell leaves out zero-point and thermal expansion, unless its method names them.", "The starting structure is a measured one from the Crystallography Open Database, with 24 atoms in the primitive cell.", "The measured cell has been carried to the calculated one's setting, which needn't be its paper's.", "A method without structure_from relaxed the crystal itself. Its time sums all of its runs on this crystal, with any search of magnetic orders. A method with structure_from starts from that ground state, whose runs its time leaves out, and so does one with relaxed_again_from, which then relaxes the crystal by its own method. Runs on elements and free atoms, which many crystals share, are mostly left out too. Machines differ, so like runs' times can differ severalfold. K-points are counted before symmetry."], "measured": [{"quantity": "volume", "value": 17.97, "conditions": "at an unlisted temperature", "source": "Chemistry - A European Journal 11, 1119, 2005; COD 1536449"}, {"quantity": "a", "value": 5.875, "conditions": "at an unlisted temperature", "source": "Chemistry - A European Journal 11, 1119, 2005; COD 1536449"}, {"quantity": "b", "value": 10.129, "conditions": "at an unlisted temperature", "source": "Chemistry - A European Journal 11, 1119, 2005; COD 1536449"}, {"quantity": "c", "value": 7.307, "conditions": "at an unlisted temperature", "source": "Chemistry - A European Journal 11, 1119, 2005; COD 1536449"}, {"quantity": "β", "value": 97.29, "conditions": "at an unlisted temperature", "source": "Chemistry - A European Journal 11, 1119, 2005; COD 1536449"}], "calculated": {"learned potentials": [{"method": "MACE-MPA-0 (a learned potential that was trained on PBE), at its own relaxed structure and not DFT's", "program": "UPET 0.3.1; MACE 0.3.16; ASE 3.30", "calculation": "a look by learned potentials", "values": {"volume": 19.27}, "minus_measured": {"volume": 1.3}, "vCPU_hours": 0.76, "longest_run": "The learned potentials MACE-MPA-0, PET-MAD, PET-OMat and PET-OMATPES, relaxation in each (32 atoms): 72 s on 4 vCPUs (Intel Xeon)", "time_is_shared_with": ["PET-MAD", "PET-OMATPES", "PET-OMat"]}, {"method": "PET-MAD (a learned potential that was trained on r²SCAN), at its own relaxed structure and not DFT's", "program": "UPET 0.3.1; MACE 0.3.16; ASE 3.30", "calculation": "a look by learned potentials", "values": {"volume": 18.11}, "minus_measured": {"volume": 0.14}, "vCPU_hours": 0.76, "longest_run": "The learned potentials MACE-MPA-0, PET-MAD, PET-OMat and PET-OMATPES, relaxation in each (32 atoms): 72 s on 4 vCPUs (Intel Xeon)", "time_is_shared_with": ["PET-OMATPES", "PET-OMat", "MACE-MPA-0"]}, {"method": "PET-OMat (a learned potential that was trained on PBE), at its own relaxed structure and not DFT's", "program": "UPET 0.3.1; MACE 0.3.16; ASE 3.30", "calculation": "a look by learned potentials", "values": {"volume": 19.29}, "minus_measured": {"volume": 1.32}, "vCPU_hours": 0.76, "longest_run": "The learned potentials MACE-MPA-0, PET-MAD, PET-OMat and PET-OMATPES, relaxation in each (32 atoms): 72 s on 4 vCPUs (Intel Xeon)", "time_is_shared_with": ["PET-MAD", "PET-OMATPES", "MACE-MPA-0"]}, {"method": "PET-OMATPES (a learned potential that was trained on r²SCAN), at its own relaxed structure and not DFT's", "program": "UPET 0.3.1; MACE 0.3.16; ASE 3.30", "calculation": "a look by learned potentials", "values": {"volume": 17.95}, "minus_measured": {"volume": -0.02}, "vCPU_hours": 0.76, "longest_run": "The learned potentials MACE-MPA-0, PET-MAD, PET-OMat and PET-OMATPES, relaxation in each (32 atoms): 72 s on 4 vCPUs (Intel Xeon)", "time_is_shared_with": ["PET-MAD", "PET-OMat", "MACE-MPA-0"]}], "the local density approximation": [{"method": "LDA", "program": "our DFT code", "values": {"volume": 16.29, "a": 5.733, "b": 9.905, "c": 6.983, "β": 99.65}, "minus_measured": {"volume": -1.68, "a": -0.142, "b": -0.224, "c": -0.324, "β": 2.36}, "volume_above_measured_percent": -9.4, "vCPU_hours": 0.21, "longest_run": "Our DFT code, LDA single point with band energies (24 atoms, 24 k-points, bands at 21 k-points): 19 s on 4 vCPUs (Intel Xeon)"}], "GGAs": [{"method": "AM05", "program": "VASP 6.6.1", "values": {"volume": 18.94, "a": 5.913, "b": 10.053, "c": 7.681, "β": 95.28}, "minus_measured": {"volume": 0.97, "a": 0.038, "b": -0.076, "c": 0.374, "β": -2.01}, "volume_above_measured_percent": 5.4}, {"method": "BLYP", "program": "our DFT code", "caution": "Some of these results are doubtful; see the notes after them.", "values": {"volume": 20.26, "a": 6.055, "b": 10.269, "c": 7.829, "β": 92.87}, "minus_measured": {"volume": 2.29, "a": 0.18, "b": 0.14, "c": 0.522, "β": -4.42}, "volume_above_measured_percent": 12.7, "vCPU_hours": 0.39, "longest_run": "Our DFT code, BLYP single point (24 atoms, 24 k-points, spin-polarised): 40 s on 4 vCPUs (Intel Xeon)", "notes_on_the_results": {"notes": ["Its relaxation moved far from the starting structure, so its bonding may differ from the real crystal's."]}}, {"method": "PBE", "program": "VASP 6.6.1", "values": {"volume": 19.4, "a": 5.97, "b": 10.159, "c": 7.71, "β": 95.33}, "minus_measured": {"volume": 1.43, "a": 0.095, "b": 0.03, "c": 0.403, "β": -1.96}, "volume_above_measured_percent": 8.0}, {"method": "PBE", "program": "our DFT code", "values": {"volume": 19.37, "a": 5.968, "b": 10.159, "c": 7.702, "β": 95.41}, "minus_measured": {"volume": 1.4, "a": 0.093, "b": 0.03, "c": 0.395, "β": -1.88}, "volume_above_measured_percent": 7.8, "vCPU_hours": 0.16, "longest_run": "Our DFT code, PBE single point (24 atoms, 80 k-points): 24 s on 4 vCPUs (Intel Xeon)"}, {"method": "PBEsol", "program": "our DFT code", "values": {"volume": 18.0, "a": 5.84, "b": 9.957, "c": 7.485, "β": 97.1}, "minus_measured": {"volume": 0.03, "a": -0.035, "b": -0.172, "c": 0.178, "β": -0.19}, "volume_above_measured_percent": 0.1, "vCPU_hours": 0.24, "longest_run": "Our DFT code, PBEsol single point (24 atoms, 90 k-points): 20 s on 4 vCPUs (Intel Xeon)"}, {"method": "PBEsol", "program": "VASP 6.6.1", "values": {"volume": 17.98, "a": 5.837, "b": 9.944, "c": 7.495, "β": 97.23}, "minus_measured": {"volume": 0.01, "a": -0.038, "b": -0.185, "c": 0.188, "β": -0.06}, "volume_above_measured_percent": 0.1}, {"method": "revPBE", "program": "our DFT code", "caution": "Some of these results are doubtful; see the notes after them.", "values": {"volume": 20.89, "a": 6.095, "b": 10.342, "c": 7.963, "β": 92.4}, "minus_measured": {"volume": 2.92, "a": 0.22, "b": 0.213, "c": 0.656, "β": -4.89}, "volume_above_measured_percent": 16.3, "vCPU_hours": 0.28, "longest_run": "Our DFT code, revPBE relaxation (24 atoms, 20 k-points, 7 steps): 28 s on 4 vCPUs (Intel Xeon)", "notes_on_the_results": {"notes": ["Its relaxation moved far from the starting structure, so its bonding may differ from the real crystal's."]}}, {"method": "RPBE", "program": "our DFT code", "caution": "Some of these results are doubtful; see the notes after them.", "values": {"volume": 21.2, "a": 6.125, "b": 10.395, "c": 7.996, "β": 92.2}, "minus_measured": {"volume": 3.23, "a": 0.25, "b": 0.266, "c": 0.689, "β": -5.09}, "volume_above_measured_percent": 18.0, "vCPU_hours": 0.2, "longest_run": "Our DFT code, RPBE single point (24 atoms, 72 k-points): 22 s on 4 vCPUs (Intel Xeon)", "notes_on_the_results": {"notes": ["Its relaxation moved far from the starting structure, so its bonding may differ from the real crystal's."]}}], "GGAs with dispersion forces": [{"method": "BEEF-vdW", "program": "VASP 6.6.1", "values": {"volume": 19.39, "a": 6.03, "b": 10.326, "c": 7.536, "β": 97.21}, "minus_measured": {"volume": 1.42, "a": 0.155, "b": 0.197, "c": 0.229, "β": -0.08}, "volume_above_measured_percent": 7.9}, {"method": "optB86b-vdW", "program": "VASP 6.6.1", "values": {"volume": 17.54, "a": 5.874, "b": 10.137, "c": 7.165, "β": 99.28}, "minus_measured": {"volume": -0.43, "a": -0.001, "b": 0.008, "c": -0.142, "β": 1.99}, "volume_above_measured_percent": -2.4}, {"method": "optB88-vdW", "program": "VASP 6.6.1", "values": {"volume": 17.59, "a": 5.887, "b": 10.176, "c": 7.139, "β": 99.28}, "minus_measured": {"volume": -0.38, "a": 0.012, "b": 0.047, "c": -0.168, "β": 1.99}, "volume_above_measured_percent": -2.1}, {"method": "PBE+D3", "program": "our DFT code", "values": {"volume": 18.16, "a": 5.908, "b": 10.152, "c": 7.337, "β": 97.98}, "minus_measured": {"volume": 0.19, "a": 0.033, "b": 0.023, "c": 0.03, "β": 0.69}, "volume_above_measured_percent": 1.0, "vCPU_hours": 0.2, "longest_run": "Our DFT code, PBE+D3 single point (24 atoms, 90 k-points): 22 s on 4 vCPUs (Intel Xeon)"}, {"method": "rev-vdW-DF2", "program": "VASP 6.6.1", "values": {"volume": 17.69, "a": 5.887, "b": 10.153, "c": 7.189, "β": 98.95}, "minus_measured": {"volume": -0.28, "a": 0.012, "b": 0.024, "c": -0.118, "β": 1.66}, "volume_above_measured_percent": -1.6}, {"method": "revPBE+D3", "program": "our DFT code", "values": {"volume": 18.7, "a": 5.969, "b": 10.272, "c": 7.388, "β": 97.76}, "minus_measured": {"volume": 0.73, "a": 0.094, "b": 0.143, "c": 0.081, "β": 0.47}, "volume_above_measured_percent": 4.1, "vCPU_hours": 0.39, "longest_run": "Our DFT code, revPBE+D3 single point (24 atoms, 24 k-points, spin-polarised): 39 s on 4 vCPUs (Intel Xeon)"}, {"method": "rVV10", "program": "VASP 6.6.1", "values": {"volume": 17.68, "a": 5.903, "b": 10.213, "c": 7.125, "β": 99.07}, "minus_measured": {"volume": -0.29, "a": 0.028, "b": 0.084, "c": -0.182, "β": 1.78}, "volume_above_measured_percent": -1.6}, {"method": "vdW-DF-cx", "program": "VASP 6.6.1", "values": {"volume": 17.79, "a": 5.864, "b": 10.055, "c": 7.329, "β": 98.82}, "minus_measured": {"volume": -0.18, "a": -0.011, "b": -0.074, "c": 0.022, "β": 1.53}, "volume_above_measured_percent": -1.0}, {"method": "vdW-DF2", "program": "VASP 6.6.1", "values": {"volume": 18.66, "a": 6.009, "b": 10.392, "c": 7.248, "β": 98.3}, "minus_measured": {"volume": 0.69, "a": 0.134, "b": 0.263, "c": -0.059, "β": 1.01}, "volume_above_measured_percent": 3.8}, {"method": "vdW-DF3-opt2", "program": "VASP 6.6.1", "values": {"volume": 17.4, "a": 5.864, "b": 10.131, "c": 7.124, "β": 99.29}, "minus_measured": {"volume": -0.57, "a": -0.011, "b": 0.002, "c": -0.183, "β": 2.0}, "volume_above_measured_percent": -3.2}], "meta-GGAs": [{"method": "LAK", "program": "VASP 6.6.1", "values": {"volume": 17.47, "a": 5.867, "b": 10.162, "c": 7.119, "β": 99}, "minus_measured": {"volume": -0.5, "a": -0.008, "b": 0.033, "c": -0.188, "β": 1.71}, "volume_above_measured_percent": -2.8}, {"method": "MS2", "program": "VASP 6.6.1", "values": {"volume": 18.14, "a": 5.852, "b": 9.98, "c": 7.516, "β": 97.21}, "minus_measured": {"volume": 0.17, "a": -0.023, "b": -0.149, "c": 0.209, "β": -0.08}, "volume_above_measured_percent": 1.0}, {"method": "revTPSS", "program": "VASP 6.6.1", "values": {"volume": 18.95, "a": 5.911, "b": 10.057, "c": 7.694, "β": 96.18}, "minus_measured": {"volume": 0.98, "a": 0.036, "b": -0.072, "c": 0.387, "β": -1.11}, "volume_above_measured_percent": 5.4}, {"method": "r²SCAN", "program": "our DFT code", "values": {"volume": 17.97, "a": 5.866, "b": 10.044, "c": 7.399, "β": 98.32}, "minus_measured": {"volume": 0.0, "a": -0.009, "b": -0.085, "c": 0.092, "β": 1.03}, "volume_above_measured_percent": 0.0, "vCPU_hours": 0.34, "longest_run": "Our DFT code, r²SCAN single point (24 atoms, 90 k-points): 21 s on 16 vCPUs (Intel Xeon)"}, {"method": "r²SCAN", "program": "VASP 6.6.1", "values": {"volume": 18.01, "a": 5.865, "b": 10.017, "c": 7.435, "β": 98.26}, "minus_measured": {"volume": 0.04, "a": -0.01, "b": -0.112, "c": 0.128, "β": 0.97}, "volume_above_measured_percent": 0.2}, {"method": "r²SCAN", "program": "ABINIT 10.8.3", "values": {"volume": 18.05, "a": 5.875, "b": 10.059, "c": 7.406, "β": 98.25}, "minus_measured": {"volume": 0.08, "a": 0.0, "b": -0.07, "c": 0.099, "β": 0.96}, "volume_above_measured_percent": 0.4}, {"method": "r²SCAN+D3", "program": "our DFT code", "values": {"volume": 17.43, "a": 5.847, "b": 10.079, "c": 7.191, "β": 99.21}, "minus_measured": {"volume": -0.54, "a": -0.028, "b": -0.05, "c": -0.116, "β": 1.92}, "volume_above_measured_percent": -3.0, "vCPU_hours": 0.33, "longest_run": "Our DFT code, r²SCAN+D3 single point (24 atoms, 24 k-points, spin-polarised): 42 s on 4 vCPUs (Intel Xeon)"}, {"method": "r²SCAN+D4", "program": "our DFT code", "values": {"volume": 17.65, "a": 5.856, "b": 10.068, "c": 7.273, "β": 98.84}, "minus_measured": {"volume": -0.32, "a": -0.019, "b": -0.061, "c": -0.034, "β": 1.55}, "volume_above_measured_percent": -1.8, "vCPU_hours": 0.44, "longest_run": "Our DFT code, r²SCAN+D4 single point (24 atoms, 24 k-points, spin-polarised): 42 s on 4 vCPUs (Intel Xeon)"}, {"method": "r²SCAN+rVV10", "program": "our DFT code", "values": {"volume": 17.21, "a": 5.832, "b": 10.072, "c": 7.132, "β": 99.56}, "minus_measured": {"volume": -0.76, "a": -0.043, "b": -0.057, "c": -0.175, "β": 2.27}, "volume_above_measured_percent": -4.2, "vCPU_hours": 0.43, "longest_run": "Our DFT code, r²SCAN+rVV10 single point (24 atoms, 24 k-points, spin-polarised): 29 s on 16 vCPUs (Intel Xeon)"}], "hybrid functionals": [{"method": "B3LYP", "program": "our DFT code", "values": {"volume": 19.42, "a": 5.972, "b": 10.164, "c": 7.703, "β": 94.56}, "minus_measured": {"volume": 1.45, "a": 0.097, "b": 0.035, "c": 0.396, "β": -2.73}, "volume_above_measured_percent": 8.1, "vCPU_hours": 0.8, "longest_run": "Our DFT code, B3LYP relaxation (24 atoms, 8 k-points, 7 steps): 48 s on 16 vCPUs (Intel Xeon)"}, {"method": "HSE06", "program": "our DFT code", "values": {"volume": 18.8, "a": 5.908, "b": 10.066, "c": 7.628, "β": 95.83}, "minus_measured": {"volume": 0.83, "a": 0.033, "b": -0.063, "c": 0.321, "β": -1.46}, "volume_above_measured_percent": 4.6, "vCPU_hours": 0.61, "longest_run": "Our DFT code, HSE06 relaxation (24 atoms, 8 k-points, 7 steps): 47 s on 16 vCPUs (Intel Xeon)"}, {"method": "HSE06", "program": "VASP 6.6.1", "values": {"volume": 18.74, "a": 5.902, "b": 10.055, "c": 7.62, "β": 96.01}, "minus_measured": {"volume": 0.77, "a": 0.027, "b": -0.074, "c": 0.313, "β": -1.28}, "volume_above_measured_percent": 4.3}, {"method": "HSE06+D3", "program": "our DFT code", "values": {"volume": 17.22, "a": 5.836, "b": 10.1, "c": 7.098, "β": 99.02}, "minus_measured": {"volume": -0.75, "a": -0.039, "b": -0.029, "c": -0.209, "β": 1.73}, "volume_above_measured_percent": -4.2, "vCPU_hours": 0.79, "longest_run": "Our DFT code, HSE06 single point with band energies (24 atoms, 20 k-points, bands at 1 k-point): 37 s on 16 vCPUs (Intel Xeon)"}, {"method": "HSEsol", "program": "our DFT code", "values": {"volume": 17.78, "a": 5.812, "b": 9.914, "c": 7.463, "β": 97.03}, "minus_measured": {"volume": -0.19, "a": -0.063, "b": -0.215, "c": 0.156, "β": -0.26}, "volume_above_measured_percent": -1.0, "vCPU_hours": 2.0, "longest_run": "Our DFT code, HSEsol relaxation (24 atoms, 8 k-points, 11 steps): 4.8 min on 16 vCPUs (AMD EPYC)"}, {"method": "PBE0", "program": "our DFT code", "values": {"volume": 18.75, "a": 5.903, "b": 10.058, "c": 7.62, "β": 95.91}, "minus_measured": {"volume": 0.78, "a": 0.028, "b": -0.071, "c": 0.313, "β": -1.38}, "volume_above_measured_percent": 4.3, "vCPU_hours": 0.66, "longest_run": "Our DFT code, PBE0 relaxation (24 atoms, 8 k-points, 7 steps): 44 s on 16 vCPUs (AMD EPYC)"}, {"method": "r²SCAN0", "program": "our DFT code", "values": {"volume": 17.79, "a": 5.84, "b": 9.998, "c": 7.384, "β": 98.02}, "minus_measured": {"volume": -0.18, "a": -0.035, "b": -0.131, "c": 0.077, "β": 0.73}, "volume_above_measured_percent": -1.0, "vCPU_hours": 0.77, "longest_run": "Our DFT code, r²SCAN0 relaxation (24 atoms, 8 k-points, 5 steps): 64 s on 16 vCPUs (Intel Xeon)"}, {"method": "r²SCANh", "program": "our DFT code", "values": {"volume": 17.9, "a": 5.855, "b": 10.025, "c": 7.394, "β": 98.19}, "minus_measured": {"volume": -0.07, "a": -0.02, "b": -0.104, "c": 0.087, "β": 0.9}, "volume_above_measured_percent": -0.4, "vCPU_hours": 0.78, "longest_run": "Our DFT code, r²SCANh relaxation (24 atoms, 8 k-points, 5 steps): 57 s on 16 vCPUs (Intel Xeon)"}]}, "without_a_value": [{"methods": ["SCAN in VASP"], "why": "Our set-up doesn't run it."}, {"methods": ["r²SCAN-L in VASP"], "why": "Our set-up doesn't run it."}, {"methods": ["OFR2 in VASP"], "why": "Our set-up doesn't run it."}]}